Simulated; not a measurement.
{"formula": "NaIO4", "space_group": "I4_1/a", "property": "permittivity and refractive index", "units": {}, "notes": ["An index that is measured with visible or near-infrared light lies above its long-wavelength limit, and the more so the nearer the light is to the gap.", "The starting structure is a measured one from the Crystallography Open Database, with 12 atoms in the primitive cell.", "A method without structure_from relaxed the crystal itself. Its time sums all of its runs on this crystal, with any search of magnetic orders. A method with structure_from starts from that ground state, whose runs its time leaves out, and so does one with relaxed_again_from, which then relaxes the crystal by its own method. Runs on elements and free atoms, which many crystals share, are mostly left out too. Machines differ, so like runs' times can differ severalfold. K-points are counted before symmetry."], "notes_on_several_methods": [{"methods": ["B3LYP, of the electrons alone, at long wavelengths", "HSE06+D3, of the electrons alone, at long wavelengths", "HSE06, of the electrons alone, at long wavelengths", "HSEsol, of the electrons alone, at long wavelengths", "PBE0, of the electrons alone, at long wavelengths", "r²SCAN0, of the electrons alone, at long wavelengths", "r²SCANh, of the electrons alone, at long wavelengths"], "note": "The force constants come from a coarser k-mesh than usual, and are corrected by the change that r²SCAN shows between the two."}], "measured": [{"quantity": "refractive index along c", "value": 1.743, "conditions": "for light polarised along c, on a powder", "source": "Swanson et al., NBS Circular 539, 1957"}, {"quantity": "refractive index in the basal plane", "value": 1.705, "conditions": "for light polarised in the basal plane, on a powder", "source": "Swanson et al., NBS Circular 539, 1957"}], "calculated": {"the local density approximation": [{"method": "LDA, of the electrons alone, at long wavelengths", "program": "our DFT code", "structure_from": "LDA", "calculation": "the dielectric response", "qualified_as": {"refractive index along c": "where the measurement's wavelength isn't given", "refractive index in the basal plane": "where the measurement's wavelength isn't given"}, "values": {"refractive index along c": 1.95, "refractive index in the basal plane": 1.88}, "vCPU_hours": 0.22, "longest_run": "Our DFT code, LDA DFPT Γ-point phonons, permittivity and Born charges with their ground state (12 atoms, 5×5×5 k-mesh, 6×6×6 k-mesh for the field's response in a reduced basis): 50 s on 16 vCPUs (AMD EPYC)"}], "GGAs": [{"method": "BLYP, of the electrons alone, at long wavelengths", "program": "our DFT code", "structure_from": "BLYP", "calculation": "the dielectric response", "qualified_as": {"refractive index along c": "where the measurement's wavelength isn't given", "refractive index in the basal plane": "where the measurement's wavelength isn't given"}, "values": {"refractive index along c": 1.77, "refractive index in the basal plane": 1.72}, "vCPU_hours": 0.47, "longest_run": "Our DFT code, BLYP DFPT Γ-point phonons, permittivity and Born charges with their ground state (12 atoms, 75 k-points, 144-point k-mesh for the field's response in a reduced basis): 1.8 min on 16 vCPUs (AMD EPYC)"}, {"method": "PBE, of the electrons alone, at long wavelengths", "program": "our DFT code", "structure_from": "PBE", "calculation": "the dielectric response", "qualified_as": {"refractive index along c": "where the measurement's wavelength isn't given", "refractive index in the basal plane": "where the measurement's wavelength isn't given"}, "values": {"refractive index along c": 1.79, "refractive index in the basal plane": 1.74}, "vCPU_hours": 0.31, "longest_run": "Our DFT code, PBE DFPT Γ-point phonons, permittivity and Born charges with their ground state (12 atoms, 75 k-points, 144-point k-mesh for the field's response in a reduced basis): 70 s on 16 vCPUs (AMD EPYC)"}, {"method": "PBEsol, of the electrons alone, at long wavelengths", "program": "our DFT code", "structure_from": "PBEsol", "calculation": "the dielectric response", "qualified_as": {"refractive index along c": "where the measurement's wavelength isn't given", "refractive index in the basal plane": "where the measurement's wavelength isn't given"}, "values": {"refractive index along c": 1.86, "refractive index in the basal plane": 1.8}, "vCPU_hours": 0.46, "longest_run": "Our DFT code, PBEsol DFPT Γ-point phonons, permittivity and Born charges with their ground state (12 atoms, 5×5×5 k-mesh, 6×6×6 k-mesh for the field's response in a reduced basis): 1.7 min on 16 vCPUs (Intel Xeon)"}, {"method": "revPBE, of the electrons alone, at long wavelengths", "program": "our DFT code", "structure_from": "revPBE", "calculation": "the dielectric response", "qualified_as": {"refractive index along c": "where the measurement's wavelength isn't given", "refractive index in the basal plane": "where the measurement's wavelength isn't given"}, "values": {"refractive index along c": 1.7, "refractive index in the basal plane": 1.65}, "vCPU_hours": 0.29, "longest_run": "Our DFT code, revPBE DFPT Γ-point phonons, permittivity and Born charges with their ground state (12 atoms, 75 k-points, 144-point k-mesh for the field's response in a reduced basis): 65 s on 16 vCPUs (AMD EPYC)"}, {"method": "RPBE, of the electrons alone, at long wavelengths", "program": "our DFT code", "structure_from": "RPBE", "calculation": "the dielectric response", "qualified_as": {"refractive index along c": "where the measurement's wavelength isn't given", "refractive index in the basal plane": "where the measurement's wavelength isn't given"}, "values": {"refractive index along c": 1.69, "refractive index in the basal plane": 1.64}, "vCPU_hours": 0.54, "longest_run": "Our DFT code, RPBE DFPT Γ-point phonons, permittivity and Born charges with their ground state (12 atoms, 75 k-points, 144-point k-mesh for the field's response in a reduced basis): 2.0 min on 16 vCPUs (Intel Xeon)"}], "GGAs with dispersion forces": [{"method": "PBE+D3, of the electrons alone, at long wavelengths", "program": "our DFT code", "structure_from": "PBE+D3", "calculation": "the dielectric response", "qualified_as": {"refractive index along c": "where the measurement's wavelength isn't given", "refractive index in the basal plane": "where the measurement's wavelength isn't given"}, "values": {"refractive index along c": 1.84, "refractive index in the basal plane": 1.78}, "vCPU_hours": 0.91, "longest_run": "Our DFT code, PBE+D3 DFPT Γ-point phonons, permittivity and Born charges with their ground state (12 atoms, 75 k-points, 144-point k-mesh for the field's response in a reduced basis): 3.4 min on 16 vCPUs (Intel Xeon)"}, {"method": "revPBE+D3, of the electrons alone, at long wavelengths", "program": "our DFT code", "structure_from": "revPBE+D3", "calculation": "the dielectric response", "qualified_as": {"refractive index along c": "where the measurement's wavelength isn't given", "refractive index in the basal plane": "where the measurement's wavelength isn't given"}, "values": {"refractive index along c": 1.81, "refractive index in the basal plane": 1.75}, "vCPU_hours": 0.4, "longest_run": "Our DFT code, revPBE+D3 DFPT Γ-point phonons, permittivity and Born charges with their ground state (12 atoms, 75 k-points, 144-point k-mesh for the field's response in a reduced basis): 91 s on 16 vCPUs (Intel Xeon)"}], "meta-GGAs": [{"method": "r²SCAN+D3, of the electrons alone, at long wavelengths", "program": "our DFT code", "structure_from": "r²SCAN+D3", "calculation": "the dielectric response", "qualified_as": {"refractive index along c": "where the measurement's wavelength isn't given", "refractive index in the basal plane": "where the measurement's wavelength isn't given"}, "values": {"refractive index along c": 1.78, "refractive index in the basal plane": 1.73}, "vCPU_hours": 0.59, "longest_run": "Our DFT code, r²SCAN+D3 DFPT Γ-point phonons, permittivity and Born charges with their ground state (12 atoms, 5×5×5 k-mesh, 6×6×6 k-mesh for the field's response in a reduced basis): 2.2 min on 16 vCPUs (AMD EPYC)"}, {"method": "r²SCAN, of the electrons alone, at long wavelengths", "program": "our DFT code", "structure_from": "r²SCAN", "calculation": "the dielectric response", "qualified_as": {"refractive index along c": "where the measurement's wavelength isn't given", "refractive index in the basal plane": "where the measurement's wavelength isn't given"}, "values": {"refractive index along c": 1.76, "refractive index in the basal plane": 1.71}, "vCPU_hours": 0.66, "longest_run": "Our DFT code, r²SCAN DFPT Γ-point phonons, permittivity and Born charges with their ground state (12 atoms, 5×5×5 k-mesh, 6×6×6 k-mesh for the field's response in a reduced basis, 8×8×8 k-mesh for the sum of the electric susceptibility): 2.5 min on 16 vCPUs (AMD EPYC)"}, {"method": "r²SCAN, of the electrons alone, at long wavelengths", "program": "VASP 6.6.1", "structure_from": "r²SCAN", "calculation": "the dielectric response", "qualified_as": {"refractive index along c": "where the measurement's wavelength isn't given", "refractive index in the basal plane": "where the measurement's wavelength isn't given"}, "notes": ["VASP calculated the response to a field from finite fields, and the vibrations at Γ from displacements in r²SCAN, for the crystal as our DFT code relaxed it."], "values": {"refractive index along c": 1.75, "refractive index in the basal plane": 1.7}}, {"method": "r²SCAN, of the electrons alone, at long wavelengths", "program": "our DFT code", "structure_from": "r²SCAN+rVV10", "calculation": "the dielectric response", "qualified_as": {"refractive index along c": "where the measurement's wavelength isn't given", "refractive index in the basal plane": "where the measurement's wavelength isn't given"}, "values": {"refractive index along c": 1.78, "refractive index in the basal plane": 1.73}, "vCPU_hours": 2.7, "longest_run": "Our DFT code, r²SCAN+rVV10 finite-difference Γ-point phonons with their ground state (12 atoms, 5×5×5 k-mesh): 8.9 min on 16 vCPUs (AMD EPYC)"}, {"method": "r²SCAN, of the electrons alone, at long wavelengths", "program": "our DFT code", "structure_from": "r²SCAN+D4", "calculation": "the dielectric response", "qualified_as": {"refractive index along c": "where the measurement's wavelength isn't given", "refractive index in the basal plane": "where the measurement's wavelength isn't given"}, "values": {"refractive index along c": 1.77, "refractive index in the basal plane": 1.73}, "vCPU_hours": 0.79, "longest_run": "Our DFT code, r²SCAN+D4 finite-difference Γ-point phonons with their ground state (12 atoms, 5×5×5 k-mesh): 97 s on 16 vCPUs (AMD EPYC)"}], "hybrid functionals": [{"method": "B3LYP, of the electrons alone, at long wavelengths", "program": "our DFT code", "structure_from": "B3LYP", "calculation": "the dielectric response", "qualified_as": {"refractive index along c": "where the measurement's wavelength isn't given", "refractive index in the basal plane": "where the measurement's wavelength isn't given"}, "values": {"refractive index along c": 1.68, "refractive index in the basal plane": 1.64}, "vCPU_hours": 4.6, "longest_run": "Our DFT code, B3LYP DFPT Γ-point phonons with their ground state (12 atoms, 32 k-points): 11 min on 16 vCPUs (Intel Xeon)"}, {"method": "HSE06+D3, of the electrons alone, at long wavelengths", "program": "our DFT code", "structure_from": "HSE06+D3", "calculation": "the dielectric response", "qualified_as": {"refractive index along c": "where the measurement's wavelength isn't given", "refractive index in the basal plane": "where the measurement's wavelength isn't given"}, "values": {"refractive index along c": 1.72, "refractive index in the basal plane": 1.68}, "vCPU_hours": 2.4, "longest_run": "Our DFT code, HSE06+D3 DFPT Γ-point phonons with their ground state (12 atoms, 32 k-points): 5.0 min on 16 vCPUs (AMD EPYC)"}, {"method": "HSE06, of the electrons alone, at long wavelengths", "program": "our DFT code", "structure_from": "HSE06", "calculation": "the dielectric response", "qualified_as": {"refractive index along c": "where the measurement's wavelength isn't given", "refractive index in the basal plane": "where the measurement's wavelength isn't given"}, "values": {"refractive index along c": 1.67, "refractive index in the basal plane": 1.64}, "vCPU_hours": 3.0, "longest_run": "Our DFT code, HSE06 DFPT Γ-point phonons with their ground state (12 atoms, 32 k-points): 7.4 min on 16 vCPUs (Intel Xeon)"}, {"method": "HSEsol, of the electrons alone, at long wavelengths", "program": "our DFT code", "structure_from": "HSEsol", "calculation": "the dielectric response", "qualified_as": {"refractive index along c": "where the measurement's wavelength isn't given", "refractive index in the basal plane": "where the measurement's wavelength isn't given"}, "values": {"refractive index along c": 1.71, "refractive index in the basal plane": 1.67}, "vCPU_hours": 4.5, "longest_run": "Our DFT code, HSEsol DFPT Γ-point phonons with their ground state (12 atoms, 32 k-points): 10 min on 16 vCPUs (Intel Xeon)"}, {"method": "PBE0, of the electrons alone, at long wavelengths", "program": "our DFT code", "structure_from": "PBE0", "calculation": "the dielectric response", "qualified_as": {"refractive index along c": "where the measurement's wavelength isn't given", "refractive index in the basal plane": "where the measurement's wavelength isn't given"}, "values": {"refractive index along c": 1.67, "refractive index in the basal plane": 1.64}, "vCPU_hours": 3.9, "longest_run": "Our DFT code, PBE0 DFPT Γ-point phonons with their ground state (12 atoms, 32 k-points): 7.5 min on 16 vCPUs (Intel Xeon)"}, {"method": "r²SCAN0, of the electrons alone, at long wavelengths", "program": "our DFT code", "structure_from": "r²SCAN0", "calculation": "the dielectric response", "qualified_as": {"refractive index along c": "where the measurement's wavelength isn't given", "refractive index in the basal plane": "where the measurement's wavelength isn't given"}, "values": {"refractive index along c": 1.67, "refractive index in the basal plane": 1.64}, "vCPU_hours": 3.2, "longest_run": "Our DFT code, r²SCAN0 DFPT Γ-point phonons with their ground state (12 atoms, 32 k-points): 5.8 min on 16 vCPUs (AMD EPYC)"}, {"method": "r²SCANh, of the electrons alone, at long wavelengths", "program": "our DFT code", "structure_from": "r²SCANh", "calculation": "the dielectric response", "qualified_as": {"refractive index along c": "where the measurement's wavelength isn't given", "refractive index in the basal plane": "where the measurement's wavelength isn't given"}, "values": {"refractive index along c": 1.72, "refractive index in the basal plane": 1.67}, "vCPU_hours": 2.6, "longest_run": "Our DFT code, r²SCANh DFPT Γ-point phonons with their ground state (12 atoms, 32 k-points): 5.3 min on 16 vCPUs (AMD EPYC)"}]}}